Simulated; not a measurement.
{"formula": "ZrCoSb", "space_group": "F-43m", "property": "thermal conductivity of the lattice", "units": {"thermal conductivity of the lattice": "W/(m K)"}, "notes": ["Defects scatter too, so a real sample's value tends to lie below a perfect crystal's.", "The starting structure is a calculated one from the Open Quantum Materials Database, with 3 atoms in the primitive cell.", "A method without structure_from relaxed the crystal itself. Its time sums all of its runs on this crystal, with any search of magnetic orders. A method with structure_from starts from that ground state, whose runs its time leaves out, and so does one with relaxed_again_from, which then relaxes the crystal by its own method. Runs on elements and free atoms, which many crystals share, are mostly left out too. Machines differ, so like runs' times can differ severalfold. K-points are counted before symmetry."], "measured": [{"quantity": "thermal conductivity of the lattice", "value": 20, "conditions": "roughly, at 300 K, on a polycrystal", "source": "He et al., Energy & Environmental Science, 2020"}], "calculated": {"other methods": [{"method": "Slack's formula on r²SCAN's elastic constants, at 300 K", "program": "dft", "structure_from": "r²SCAN", "calculation": "Christoffel's equation for sound", "notes": ["This is Slack's formula, with a Grüneisen parameter that is only guessed from Poisson's ratio. No scattering of phonons was calculated, and it is often over twofold off."], "values": {"thermal conductivity of the lattice": 35.6}, "minus_measured": {"thermal conductivity of the lattice": 15.6}, "vCPU_hours": 0.024, "longest_run": "r²SCAN relaxation in a fixed cell for the elastic constants (3 atoms, 7×7×7 k-mesh, 3 steps): 11 s on 4 vCPUs (Intel Xeon)"}]}}